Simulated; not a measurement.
{"formula": "GdIr2", "space_group": "Fd-3m", "property": "formation and cohesive energy", "units": {"formation energy": "eV per atom", "cohesive energy": "eV per atom"}, "notes": ["A measured enthalpy of formation is usually for about 298 K, and from the elements in their standard states. It includes zero-point motion and the heat that the compound and its elements take up from 0 K, which a calculated formation energy leaves out.", "The measured volume is a single paper's, mostly at room temperature, and other papers' can differ from it by 1 or 2%.", "The starting structure is a measured one from the Crystallography Open Database, with 6 atoms in the primitive cell.", "Each ground state has the lowest of a few collinear magnetic orders, which needn't be the real crystal's.", "A method without structure_from relaxed the crystal itself. Its time sums all of its runs on this crystal, with any search of magnetic orders. A method with structure_from starts from that ground state, whose runs its time leaves out, and so does one with relaxed_again_from, which then relaxes the crystal by its own method. Runs on elements and free atoms, which many crystals share, are mostly left out too. Machines differ, so like runs' times can differ severalfold. K-points are counted before symmetry."], "measured": [{"quantity": "enthalpy of formation", "value": -0.71, "conditions": "give or take 0.023, by direct synthesis calorimetry, taken here to be of the form with space group Fd-3m", "source": "Guo and Kleppa, Journal of Alloys and Compounds, 1995"}, {"quantity": "cohesive energy", "value": 6.68, "conditions": "as an enthalpy, which we made from the first enthalpy of formation above and the elements' measured enthalpies of atomisation at 298 K", "source": "for the elements, Li, A Compendium of Geochemistry, 2000, Table I-2, mostly from the NBS tables of 1982", "remark": "Vibrations, and the free atoms' spin–orbit coupling, usually put such a value below the cohesive energy that is calculated without them, most of all with light or with heavy elements."}], "calculated": {"learned potentials": [{"method": "MACE-MPA-0 (a learned potential that was trained on PBE), at its own relaxed structure and not DFT's", "program": "UPET 0.3.1; MACE 0.3.16; ASE 3.30", "values": {"formation energy": -0.781}, "minus_measured": {"formation energy": -0.071}, "vCPU_hours": 0.34, "longest_run": "The learned potentials MACE-MPA-0, PET-OMat and PET-OMATPES, relaxation in each (36 atoms): 50 s on 4 vCPUs (AMD EPYC)", "time_is_shared_with": ["PET-OMATPES", "PET-OMat"]}, {"method": "PET-OMat (a learned potential that was trained on PBE), at its own relaxed structure and not DFT's", "program": "UPET 0.3.1; MACE 0.3.16; ASE 3.30", "values": {"formation energy": -0.779}, "minus_measured": {"formation energy": -0.069}, "vCPU_hours": 0.34, "longest_run": "The learned potentials MACE-MPA-0, PET-OMat and PET-OMATPES, relaxation in each (36 atoms): 50 s on 4 vCPUs (AMD EPYC)", "time_is_shared_with": ["PET-OMATPES", "MACE-MPA-0"]}, {"method": "PET-OMATPES (a learned potential that was trained on r²SCAN), at its own relaxed structure and not DFT's", "program": "UPET 0.3.1; MACE 0.3.16; ASE 3.30", "values": {"formation energy": -0.833}, "minus_measured": {"formation energy": -0.123}, "vCPU_hours": 0.34, "longest_run": "The learned potentials MACE-MPA-0, PET-OMat and PET-OMATPES, relaxation in each (36 atoms): 50 s on 4 vCPUs (AMD EPYC)", "time_is_shared_with": ["PET-OMat", "MACE-MPA-0"]}], "the local density approximation": [{"method": "LDA", "program": "our DFT code", "notes": ["Its formation energy is from hcp Gd (space group P6_3/mmc, antiferromagnetic in LDA, unlike the real metal) and fcc Ir (space group Fm-3m).", "Its PAW files were made for PBE, and in tests two programs' LDA formation energies typically differed by 0.01 eV per atom, and by 0.02 in oxides."], "values": {"formation energy": -0.791}, "minus_measured": {"formation energy": -0.081}, "volume_above_measured_percent": -3.5, "magnetic_order": "ferromagnetic", "vCPU_hours": 0.22, "longest_run": "Our DFT code, LDA single point (12 atoms, 216 k-points, spin-polarised, light settings): 25 s on 4 vCPUs (AMD EPYC)"}], "GGAs": [{"method": "AM05", "program": "VASP 6.6.1", "values": {"formation energy": -0.74}, "minus_measured": {"formation energy": -0.03}, "volume_above_measured_percent": -2.0, "magnetic_order": "ferromagnetic, undecided", "notes_on_the_results": {"notes": ["Its formation energy is from hcp Gd (space group P6_3/mmc, antiferromagnetic in AM05, unlike the real metal) and fcc Ir (space group Fm-3m)."]}}, {"method": "BLYP", "program": "our DFT code", "notes": ["Its formation energy is from hcp Gd (space group P6_3/mmc, antiferromagnetic in BLYP, unlike the real metal) and fcc Ir (space group Fm-3m)."], "values": {"formation energy": -0.887}, "minus_measured": {"formation energy": -0.177}, "volume_above_measured_percent": 7.4, "magnetic_order": "ferromagnetic, undecided", "vCPU_hours": 0.36, "longest_run": "Our DFT code, BLYP single point (12 atoms, 216 k-points, spin-polarised, light settings): 46 s on 4 vCPUs (AMD EPYC)"}, {"method": "PBE", "program": "VASP 6.6.1", "notes": ["Its formation energy is from hcp Gd (space group P6_3/mmc, antiferromagnetic in PBE, unlike the real metal) and fcc Ir (space group Fm-3m)."], "values": {"formation energy": -0.784}, "minus_measured": {"formation energy": -0.074}, "volume_above_measured_percent": 2.4, "magnetic_order": "ferromagnetic, undecided"}, {"method": "PBE", "program": "our DFT code", "notes": ["Its formation energy is from hcp Gd (space group P6_3/mmc, antiferromagnetic in PBE, unlike the real metal) and fcc Ir (space group Fm-3m)."], "values": {"formation energy": -0.778}, "minus_measured": {"formation energy": -0.068}, "volume_above_measured_percent": 2.3, "magnetic_order": "ferromagnetic", "vCPU_hours": 0.52, "longest_run": "Our DFT code, PBE single point (12 atoms, 512 k-points, spin-polarised): 55 s on 16 vCPUs (Intel Xeon)"}, {"method": "PBEsol", "program": "our DFT code", "notes": ["Its formation energy is from hcp Gd (space group P6_3/mmc, antiferromagnetic in PBEsol, unlike the real metal) and fcc Ir (space group Fm-3m)."], "values": {"formation energy": -0.767}, "minus_measured": {"formation energy": -0.057}, "volume_above_measured_percent": -1.5, "magnetic_order": "ferromagnetic", "vCPU_hours": 0.21, "longest_run": "Our DFT code, PBEsol single point (12 atoms, 216 k-points, spin-polarised, light settings): 27 s on 4 vCPUs (AMD EPYC)"}, {"method": "PBEsol", "program": "VASP 6.6.1", "notes": ["Its formation energy is from hcp Gd (space group P6_3/mmc, antiferromagnetic in PBEsol, unlike the real metal) and fcc Ir (space group Fm-3m)."], "values": {"formation energy": -0.767}, "minus_measured": {"formation energy": -0.057}, "volume_above_measured_percent": -1.5, "magnetic_order": "ferromagnetic"}, {"method": "revPBE", "program": "our DFT code", "values": {"formation energy": -0.77}, "minus_measured": {"formation energy": -0.06}, "volume_above_measured_percent": 3.6, "magnetic_order": "ferromagnetic", "vCPU_hours": 0.27, "longest_run": "Our DFT code, revPBE single point (12 atoms, 216 k-points, spin-polarised, light settings): 40 s on 4 vCPUs (AMD EPYC)"}, {"method": "RPBE", "program": "our DFT code", "values": {"formation energy": -0.766}, "minus_measured": {"formation energy": -0.056}, "volume_above_measured_percent": 4.1, "magnetic_order": "ferromagnetic", "vCPU_hours": 0.47, "longest_run": "Our DFT code, RPBE single point (12 atoms, 512 k-points, spin-polarised): 48 s on 16 vCPUs (AMD EPYC)"}], "GGAs with dispersion forces": [{"method": "BEEF-vdW", "program": "VASP 6.6.1", "values": {"formation energy": -0.782}, "minus_measured": {"formation energy": -0.072}, "volume_above_measured_percent": 3.7, "magnetic_order": "ferromagnetic, undecided", "notes_on_the_results": {"notes": ["Its formation energy is from hcp Gd (space group P6_3/mmc, antiferromagnetic in BEEF-vdW, unlike the real metal) and fcc Ir (space group Fm-3m)."]}}, {"method": "optB86b-vdW", "program": "VASP 6.6.1", "values": {"formation energy": -0.799}, "minus_measured": {"formation energy": -0.089}, "volume_above_measured_percent": 0.5, "magnetic_order": "ferromagnetic, undecided", "notes_on_the_results": {"notes": ["Its formation energy is from hcp Gd (space group P6_3/mmc, antiferromagnetic in optB86b-vdW, unlike the real metal) and fcc Ir (space group Fm-3m)."]}}, {"method": "optB88-vdW", "program": "VASP 6.6.1", "values": {"formation energy": -0.85}, "minus_measured": {"formation energy": -0.14}, "volume_above_measured_percent": 2.4, "magnetic_order": "ferromagnetic, undecided", "notes_on_the_results": {"notes": ["Its formation energy is from hcp Gd (space group P6_3/mmc, antiferromagnetic in optB88-vdW, unlike the real metal) and fcc Ir (space group Fm-3m)."]}}, {"method": "PBE+D3", "program": "our DFT code", "values": {"formation energy": -0.788}, "minus_measured": {"formation energy": -0.078}, "volume_above_measured_percent": -0.7, "magnetic_order": "ferromagnetic", "vCPU_hours": 0.37, "longest_run": "Our DFT code, PBE+D3 single point (12 atoms, 216 k-points, spin-polarised, light settings): 49 s on 4 vCPUs (AMD EPYC)", "notes_on_the_results": {"notes": ["Its formation energy is from hcp Gd (space group P6_3/mmc, antiferromagnetic in PBE+D3, unlike the real metal) and fcc Ir (space group Fm-3m)."]}}, {"method": "rev-vdW-DF2", "program": "VASP 6.6.1", "values": {"formation energy": -0.795}, "minus_measured": {"formation energy": -0.085}, "volume_above_measured_percent": 0.7, "magnetic_order": "ferromagnetic, undecided", "notes_on_the_results": {"notes": ["Its formation energy is from hcp Gd (space group P6_3/mmc, antiferromagnetic in rev-vdW-DF2, unlike the real metal) and fcc Ir (space group Fm-3m)."]}}, {"method": "revPBE+D3", "program": "our DFT code", "values": {"formation energy": -0.781}, "minus_measured": {"formation energy": -0.071}, "volume_above_measured_percent": -2.0, "magnetic_order": "ferromagnetic", "vCPU_hours": 0.34, "longest_run": "Our DFT code, revPBE+D3 single point (12 atoms, 216 k-points, spin-polarised, light settings): 51 s on 4 vCPUs (AMD EPYC)", "notes_on_the_results": {"notes": ["Its formation energy is from hcp Gd (space group P6_3/mmc, antiferromagnetic in revPBE+D3, unlike the real metal) and fcc Ir (space group Fm-3m)."]}}, {"method": "rVV10", "program": "VASP 6.6.1", "values": {"formation energy": -0.802}, "minus_measured": {"formation energy": -0.092}, "volume_above_measured_percent": 5.2, "magnetic_order": "ferromagnetic", "notes_on_the_results": {"notes": ["Its formation energy is from hcp Gd (space group P6_3/mmc, antiferromagnetic in rVV10, unlike the real metal) and fcc Ir (space group Fm-3m)."]}}, {"method": "vdW-DF-cx", "program": "VASP 6.6.1", "values": {"formation energy": -0.784}, "minus_measured": {"formation energy": -0.074}, "volume_above_measured_percent": -0.9, "magnetic_order": "ferromagnetic, undecided", "notes_on_the_results": {"notes": ["Its formation energy is from hcp Gd (space group P6_3/mmc, antiferromagnetic in vdW-DF-cx, unlike the real metal) and fcc Ir (space group Fm-3m)."]}}, {"method": "vdW-DF2", "program": "VASP 6.6.1", "values": {"formation energy": -0.882}, "minus_measured": {"formation energy": -0.172}, "volume_above_measured_percent": 11.1, "magnetic_order": "ferromagnetic, undecided", "notes_on_the_results": {"notes": ["Its formation energy is from hcp Gd (space group P6_3/mmc, antiferromagnetic in vdW-DF2, unlike the real metal) and fcc Ir (space group Fm-3m)."]}}, {"method": "vdW-DF3-opt2", "program": "VASP 6.6.1", "values": {"formation energy": -0.795}, "minus_measured": {"formation energy": -0.085}, "volume_above_measured_percent": 0.4, "magnetic_order": "ferromagnetic, undecided", "notes_on_the_results": {"notes": ["Its formation energy is from hcp Gd (space group P6_3/mmc, antiferromagnetic in vdW-DF3-opt2, unlike the real metal) and fcc Ir (space group Fm-3m)."]}}, {"method": "BEEF-vdW, with its ensemble's spread", "program": "VASP 6.6.1", "relaxed_again_from": "r²SCAN", "magnetic_order_of_its_ground_state": "ferromagnetic", "uncertainty_of_the_calculation": {"formation energy": 0.11}, "values": {"formation energy": -0.781}, "minus_measured": {"formation energy": -0.071}}], "meta-GGAs": [{"method": "LAK", "program": "VASP 6.6.1", "values": {"formation energy": -0.825}, "minus_measured": {"formation energy": -0.115}, "volume_above_measured_percent": 3.8, "magnetic_order": "ferromagnetic"}, {"method": "r²SCAN", "program": "our DFT code", "values": {"formation energy": -0.828, "cohesive energy": 6.92}, "minus_measured": {"formation energy": -0.118, "cohesive energy": 0.24}, "volume_above_measured_percent": 0.6, "magnetic_order": "ferromagnetic", "vCPU_hours": 0.79, "longest_run": "Our DFT code, r²SCAN single point (24 atoms, 108 k-points, spin-polarised, light settings): 85 s on 16 vCPUs (Intel Xeon)"}, {"method": "r²SCAN", "program": "VASP 6.6.1", "values": {"formation energy": -0.832, "cohesive energy": 6.9}, "minus_measured": {"formation energy": -0.122, "cohesive energy": 0.22}, "volume_above_measured_percent": 0.6, "magnetic_order": "ferromagnetic"}, {"method": "r²SCAN", "program": "ABINIT 10.8.3", "values": {"formation energy": -0.818}, "minus_measured": {"formation energy": -0.108}, "volume_above_measured_percent": 1.2, "magnetic_order": "ferromagnetic"}, {"method": "r²SCAN+D3", "program": "our DFT code", "values": {"formation energy": -0.836}, "minus_measured": {"formation energy": -0.126}, "volume_above_measured_percent": -0.7, "magnetic_order": "ferromagnetic", "vCPU_hours": 0.56, "longest_run": "Our DFT code, r²SCAN+D3 single point (12 atoms, 216 k-points, spin-polarised, light settings): 46 s on 16 vCPUs (Intel Xeon)"}, {"method": "r²SCAN+D4", "program": "our DFT code", "values": {"formation energy": -0.829}, "minus_measured": {"formation energy": -0.119}, "volume_above_measured_percent": -0.3, "magnetic_order": "ferromagnetic", "vCPU_hours": 0.49, "longest_run": "Our DFT code, r²SCAN+D4 single point (12 atoms, 256 k-points, spin-polarised, light settings): 47 s on 4 vCPUs (AMD EPYC)"}, {"method": "r²SCAN+rVV10", "program": "our DFT code", "values": {"formation energy": -0.819, "cohesive energy": 7.31}, "minus_measured": {"formation energy": -0.109, "cohesive energy": 0.63}, "volume_above_measured_percent": -0.5, "magnetic_order": "ferromagnetic", "vCPU_hours": 0.52, "longest_run": "Our DFT code, r²SCAN+rVV10 single point (24 atoms, 108 k-points, spin-polarised, light settings): 32 s on 16 vCPUs (Intel Xeon)"}, {"method": "r²SCAN+rVV10, corrected for spin–orbit coupling", "program": "our DFT code", "structure_from": "r²SCAN+rVV10", "spin_orbit_shift_from": {"formation energy": "r²SCAN+rVV10+SOC in our DFT code"}, "values": {"formation energy": -0.83}, "minus_measured": {"formation energy": -0.12}, "vCPU_hours": 0.28, "longest_run": "Our DFT code, r²SCAN+rVV10+SOC single point with density of states (6 atoms, 6×6×6 k-mesh, 12×12×12 k-mesh for the density of states): 64 s on 16 vCPUs (Intel Xeon)"}, {"method": "r²SCAN, corrected for spin–orbit coupling", "program": "our DFT code", "structure_from": "r²SCAN", "spin_orbit_shift_from": {"formation energy": "r²SCAN+SOC in our DFT code"}, "values": {"formation energy": -0.838}, "minus_measured": {"formation energy": -0.128}, "vCPU_hours": 0.22, "longest_run": "Our DFT code, r²SCAN+SOC single point with density of states (6 atoms, 6×6×6 k-mesh, 12×12×12 k-mesh for the density of states): 50 s on 16 vCPUs (AMD EPYC)"}], "hybrid functionals": [{"method": "B3LYP", "program": "our DFT code", "values": {"formation energy": -0.945}, "minus_measured": {"formation energy": -0.235}, "volume_above_measured_percent": 4.4, "magnetic_order": "ferromagnetic, undecided", "vCPU_hours": 6.9, "longest_run": "Our DFT code, B3LYP relaxation (12 atoms, 64 k-points, spin-polarised, 5 steps): 13 min on 16 vCPUs (Intel Xeon)"}, {"method": "HSE06", "program": "our DFT code", "values": {"formation energy": -0.807}, "minus_measured": {"formation energy": -0.097}, "volume_above_measured_percent": 0.0, "magnetic_order": "ferromagnetic, undecided", "vCPU_hours": 7.6, "longest_run": "Our DFT code, HSE06 relaxation (12 atoms, 64 k-points, spin-polarised, 4 steps): 13 min on 16 vCPUs (Intel Xeon)"}, {"method": "HSE06+D3", "program": "our DFT code", "values": {"formation energy": -0.857}, "minus_measured": {"formation energy": -0.147}, "volume_above_measured_percent": -4.0, "magnetic_order": "ferromagnetic, undecided", "vCPU_hours": 12, "longest_run": "Our DFT code, HSE06+D3 relaxation (12 atoms, 64 k-points, spin-polarised, 5 steps): 28 min on 16 vCPUs (Intel Xeon)"}, {"method": "HSEsol", "program": "our DFT code", "values": {"formation energy": -0.816}, "minus_measured": {"formation energy": -0.106}, "volume_above_measured_percent": -2.3, "magnetic_order": "ferromagnetic, undecided", "vCPU_hours": 7.9, "longest_run": "Our DFT code, HSEsol relaxation (12 atoms, 64 k-points, spin-polarised, 5 steps): 14 min on 16 vCPUs (Intel Xeon)"}, {"method": "PBE0", "program": "our DFT code", "values": {"formation energy": -0.823}, "minus_measured": {"formation energy": -0.113}, "volume_above_measured_percent": 0.1, "magnetic_order": "ferromagnetic, undecided", "vCPU_hours": 7.6, "longest_run": "Our DFT code, PBE0 relaxation (12 atoms, 64 k-points, spin-polarised, 4 steps): 12 min on 16 vCPUs (Intel Xeon)"}, {"method": "r²SCAN0", "program": "our DFT code", "notes": ["Its formation energy is from hcp Gd (space group P6_3/mmc, antiferromagnetic in the lowest state that our search found in r²SCAN0, unlike the real metal) and fcc Ir (space group Fm-3m)."], "values": {"formation energy": -0.872}, "minus_measured": {"formation energy": -0.162}, "volume_above_measured_percent": -0.8, "magnetic_order": "ferromagnetic, undecided", "vCPU_hours": 10, "longest_run": "Our DFT code, r²SCAN0 relaxation (12 atoms, 64 k-points, spin-polarised, 5 steps): 19 min on 16 vCPUs (Intel Xeon)"}, {"method": "r²SCANh", "program": "our DFT code", "values": {"formation energy": -0.844}, "minus_measured": {"formation energy": -0.134}, "volume_above_measured_percent": 0.1, "magnetic_order": "ferromagnetic, undecided", "vCPU_hours": 4.6, "longest_run": "Our DFT code, r²SCANh relaxation (12 atoms, 64 k-points, spin-polarised, 4 steps): 6.8 min on 16 vCPUs (AMD EPYC)"}, {"method": "HSE06, corrected for spin–orbit coupling", "program": "our DFT code", "structure_from": "HSE06", "spin_orbit_shift_from": {"formation energy": "r²SCAN+SOC in our DFT code"}, "values": {"formation energy": -0.817}, "minus_measured": {"formation energy": -0.107}, "vCPU_hours": 0.26, "longest_run": "Our DFT code, r²SCAN+SOC single point with density of states (6 atoms, 6×6×6 k-mesh, 12×12×12 k-mesh for the density of states): 59 s on 16 vCPUs (Intel Xeon)"}], "the RPA": [{"method": "RPA", "program": "VASP 6.6.1", "structure_from": "r²SCAN", "magnetic_order_of_its_ground_state": "ferromagnetic", "uncertainty_of_the_calculation": {"formation energy": 0.05}, "notes": ["In our two tests on magnetic alloys the RPA was no surer than r²SCAN: both came within 0.02 eV per atom of CoPt's measured formation enthalpy, and bound FePt about 0.1 too strongly.", "The RPA's orbitals, r²SCAN's and not PBEsol's, were chosen here partly because they matched measured energies and volumes slightly better, in tests that may have included this crystal."], "values": {"formation energy": -0.77}, "minus_measured": {"formation energy": -0.06}}]}, "without_a_value": [{"methods": ["SCAN in VASP"], "why": "Our set-up doesn't run it."}, {"methods": ["revTPSS in VASP"], "why": "Our set-up doesn't run it."}, {"methods": ["MS2 in VASP"], "why": "Our set-up doesn't run it."}, {"methods": ["r²SCAN-L in VASP"], "why": "Our set-up doesn't run it."}, {"methods": ["OFR2 in VASP"], "why": "Our set-up doesn't run it."}, {"methods": ["AFQMC on cohesion, on r²SCAN in our DFT code"], "why": "Our set-up doesn't run it: AFQMC isn't set up for Gd, for want of an atomic dataset with which its Hartree–Fock and RPA parts are known to be sound."}, {"methods": ["diffusion Monte Carlo on cohesion, on r²SCAN in our DFT code"], "why": "Our set-up doesn't run it: This tool has no energy for a free atom of Gd."}]}